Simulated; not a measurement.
{"formula": "FeCO3", "space_group": "R-3c", "property": "formation and cohesive energy", "units": {"formation energy": "eV per atom", "cohesive energy": "eV per atom"}, "notes": ["A measured enthalpy of formation is usually for about 298 K, and from the elements in their standard states. It includes zero-point motion and the heat that the compound and its elements take up from 0 K, which a calculated formation energy leaves out.", "The measured volume is a single paper's, mostly at room temperature, and other papers' can differ from it by 1 or 2%.", "The starting structure is a measured one from the Crystallography Open Database, with 10 atoms in the primitive cell.", "The ground states with a U are in PBE+U (U = 3.5 eV on Fe) and r²SCAN+U (U = 2.5 eV on Fe).", "Each ground state has the lowest of a few collinear magnetic orders, which needn't be the real crystal's.", "A method without structure_from relaxed the crystal itself. Its time sums all of its runs on this crystal, with any search of magnetic orders. A method with structure_from starts from that ground state, whose runs its time leaves out, and so does one with relaxed_again_from, which then relaxes the crystal by its own method. Runs on elements and free atoms, which many crystals share, are mostly left out too. Machines differ, so like runs' times can differ severalfold. K-points are counted before symmetry."], "caution": "Some of these results are doubtful; see the notes after them.", "measured": [{"quantity": "enthalpy of formation", "value": -1.58, "conditions": "at 298 K, taken here to be of the form with space group R-3c", "source": "quoted by Duan et al., PLoS One, 2016"}, {"quantity": "cohesive energy", "value": 5.48, "conditions": "as an enthalpy, which we made from the first enthalpy of formation above and the elements' measured enthalpies of atomisation at 298 K", "source": "for the elements, McBride et al., NASA Glenn Coefficients for Calculating Thermodynamic Properties of Individual Species, 2002; Cox et al., CODATA Key Values for Thermodynamics, 1989", "remark": "Vibrations, and the free atoms' spin–orbit coupling, usually put such a value below the cohesive energy that is calculated without them, most of all with light or with heavy elements."}], "calculated": {"learned potentials": [{"method": "PET-OMATPES (a learned potential that was trained on r²SCAN), at its own relaxed structure and not DFT's", "program": "UPET 0.3.1; MACE 0.3.16; ASE 3.30", "values": {"formation energy": -1.403}, "minus_measured": {"formation energy": 0.177}, "vCPU_hours": 0.46, "longest_run": "The learned potentials MACE-MPA-0, PET-MAD, PET-OMat and PET-OMATPES, relaxation in each (8 atoms): 48 s on 4 vCPUs (AMD EPYC)"}], "the local density approximation": [{"method": "LDA", "program": "our DFT code", "notes": ["The ground state's runs didn't search the filling of the open d or f shell, so a state of lower energy, perhaps with a gap, may have been missed.", "Its PAW files were made for PBE, and in tests two programs' LDA formation energies typically differed by 0.01 eV per atom, and by 0.02 in oxides."], "values": {"formation energy": -1.365}, "minus_measured": {"formation energy": 0.215}, "volume_above_measured_percent": -8.9, "magnetic_order": "antiferromagnetic, undecided", "vCPU_hours": 1.1, "longest_run": "Our DFT code, LDA relaxation (20 atoms, 224 k-points, spin-polarised, 7 steps): 55 s on 16 vCPUs (AMD EPYC)"}], "GGAs": [{"method": "BLYP", "program": "our DFT code", "values": {"formation energy": -1.219}, "minus_measured": {"formation energy": 0.361}, "volume_above_measured_percent": 5.7, "magnetic_order": "antiferromagnetic", "vCPU_hours": 4.1, "longest_run": "Our DFT code, BLYP single point (20 atoms, 216 k-points, spin-polarised): 3.2 min on 16 vCPUs (Intel Xeon)"}, {"method": "PBE", "program": "VASP 6.6.1", "values": {"formation energy": -1.17}, "minus_measured": {"formation energy": 0.41}, "volume_above_measured_percent": 1.8, "magnetic_order": "antiferromagnetic, undecided"}, {"method": "PBE", "program": "our DFT code", "values": {"formation energy": -1.17}, "minus_measured": {"formation energy": 0.41}, "volume_above_measured_percent": 1.9, "magnetic_order": "antiferromagnetic", "vCPU_hours": 13, "longest_run": "Our DFT code, PBE relaxation (10 atoms, 972 k-points, spin-polarised, 12 steps): 17 min on 16 vCPUs (AMD EPYC)"}, {"method": "PBEsol", "program": "our DFT code", "values": {"formation energy": -1.204}, "minus_measured": {"formation energy": 0.376}, "volume_above_measured_percent": -3.7, "magnetic_order": "antiferromagnetic", "vCPU_hours": 2.3, "longest_run": "Our DFT code, PBEsol single point (20 atoms, 100 k-points, spin-polarised, light settings): 2.2 min on 4 vCPUs (AMD EPYC)", "notes_on_the_results": {"notes": ["Its formation energy is from hcp Fe (space group P6_3/mmc, antiferromagnetic in PBEsol, unlike the real metal; PBEsol puts this form 37 meV per atom lower than bcc Fe), graphite (space group P6_3/mmc) and O₂ molecules."]}}, {"method": "PBEsol", "program": "VASP 6.6.1", "values": {"formation energy": -1.206}, "minus_measured": {"formation energy": 0.374}, "volume_above_measured_percent": -3.6, "magnetic_order": "antiferromagnetic", "notes_on_the_results": {"notes": ["Its formation energy is from hcp Fe (space group P6_3/mmc, antiferromagnetic in PBEsol, unlike the real metal; PBEsol puts this form 36 meV per atom lower than bcc Fe), graphite (space group P6_3/mmc) and O₂ molecules."]}}, {"method": "revPBE", "program": "our DFT code", "values": {"formation energy": -1.064}, "minus_measured": {"formation energy": 0.516}, "volume_above_measured_percent": 6.2, "magnetic_order": "antiferromagnetic", "vCPU_hours": 4.0, "longest_run": "Our DFT code, revPBE relaxation (10 atoms, 180 k-points, spin-polarised, 18 steps): 3.9 min on 16 vCPUs (AMD EPYC)"}, {"method": "RPBE", "program": "our DFT code", "values": {"formation energy": -1.069}, "minus_measured": {"formation energy": 0.511}, "volume_above_measured_percent": 7.7, "magnetic_order": "antiferromagnetic", "vCPU_hours": 3.3, "longest_run": "Our DFT code, RPBE relaxation (10 atoms, 180 k-points, spin-polarised, 18 steps): 6.2 min on 16 vCPUs (AMD EPYC)"}], "GGAs with dispersion forces": [{"method": "BEEF-vdW", "program": "VASP 6.6.1", "values": {"formation energy": -1.223}, "minus_measured": {"formation energy": 0.357}, "volume_above_measured_percent": 4.7, "magnetic_order": "antiferromagnetic"}, {"method": "optB88-vdW", "program": "VASP 6.6.1", "values": {"formation energy": -1.343}, "minus_measured": {"formation energy": 0.237}, "volume_above_measured_percent": -0.5, "magnetic_order": "antiferromagnetic, undecided"}, {"method": "PBE+D3", "program": "our DFT code", "caution": "Some of these results are doubtful; see the notes after them.", "values": {"formation energy": -1.233}, "minus_measured": {"formation energy": 0.347}, "volume_above_measured_percent": -0.7, "magnetic_order": "antiferromagnetic", "vCPU_hours": 9.6, "longest_run": "Our DFT code, PBE+D3 relaxation (10 atoms, 972 k-points, spin-polarised, 8 steps): 12 min on 16 vCPUs (AMD EPYC)"}, {"method": "rev-vdW-DF2", "program": "VASP 6.6.1", "values": {"formation energy": -1.274}, "minus_measured": {"formation energy": 0.306}, "volume_above_measured_percent": -1.6, "magnetic_order": "antiferromagnetic"}, {"method": "revPBE+D3", "program": "our DFT code", "caution": "Some of these results are doubtful; see the notes after them.", "values": {"formation energy": -1.192}, "minus_measured": {"formation energy": 0.388}, "volume_above_measured_percent": 0.1, "magnetic_order": "antiferromagnetic", "vCPU_hours": 5.9, "longest_run": "Our DFT code, revPBE+D3 relaxation (10 atoms, 972 k-points, spin-polarised, 14 steps): 10 min on 16 vCPUs (AMD EPYC)"}, {"method": "rVV10", "program": "VASP 6.6.1", "values": {"formation energy": -1.305}, "minus_measured": {"formation energy": 0.275}, "volume_above_measured_percent": 1.1, "magnetic_order": "antiferromagnetic, undecided"}, {"method": "vdW-DF-cx", "program": "VASP 6.6.1", "values": {"formation energy": -1.237}, "minus_measured": {"formation energy": 0.343}, "volume_above_measured_percent": -2.7, "magnetic_order": "antiferromagnetic"}, {"method": "vdW-DF2", "program": "VASP 6.6.1", "values": {"formation energy": -1.373}, "minus_measured": {"formation energy": 0.207}, "volume_above_measured_percent": 6.4, "magnetic_order": "antiferromagnetic, undecided"}, {"method": "vdW-DF3-opt2", "program": "VASP 6.6.1", "values": {"formation energy": -1.301}, "minus_measured": {"formation energy": 0.279}, "volume_above_measured_percent": -2.3, "magnetic_order": "antiferromagnetic"}, {"method": "BEEF-vdW, with its ensemble's spread", "program": "VASP 6.6.1", "relaxed_again_from": "r²SCAN+U", "magnetic_order_of_its_ground_state": "antiferromagnetic", "uncertainty_of_the_calculation": {"formation energy": 0.17}, "values": {"formation energy": -1.222}, "minus_measured": {"formation energy": 0.358}}], "meta-GGAs": [{"method": "LAK", "program": "VASP 6.6.1", "values": {"formation energy": -1.521}, "minus_measured": {"formation energy": 0.059}, "volume_above_measured_percent": 1.6, "magnetic_order": "antiferromagnetic"}, {"method": "MS2", "program": "VASP 6.6.1", "values": {"formation energy": -1.308}, "minus_measured": {"formation energy": 0.272}, "volume_above_measured_percent": -14.8, "magnetic_order": "none"}, {"method": "revTPSS", "program": "VASP 6.6.1", "notes": ["In our tests this functional took one or more elements, which it isn't run on, to energies that seem too low by over 0.1 eV per atom. A compound could do the same."], "values": {"formation energy": -1.164}, "minus_measured": {"formation energy": 0.416}, "volume_above_measured_percent": -1.1, "magnetic_order": "antiferromagnetic"}, {"method": "r²SCAN", "program": "our DFT code", "values": {"formation energy": -1.436, "cohesive energy": 5.6}, "minus_measured": {"formation energy": 0.144, "cohesive energy": 0.12}, "volume_above_measured_percent": -1.1, "magnetic_order": "antiferromagnetic", "vCPU_hours": 5.3, "longest_run": "Our DFT code, r²SCAN relaxation (20 atoms, 256 k-points, spin-polarised, 8 steps): 3.9 min on 16 vCPUs (AMD EPYC)"}, {"method": "r²SCAN", "program": "VASP 6.6.1", "values": {"formation energy": -1.436, "cohesive energy": 5.58}, "minus_measured": {"formation energy": 0.144, "cohesive energy": 0.1}, "volume_above_measured_percent": -1.0, "magnetic_order": "antiferromagnetic"}, {"method": "r²SCAN+D3", "program": "our DFT code", "caution": "Some of these results are doubtful; see the notes after them.", "values": {"formation energy": -1.467}, "minus_measured": {"formation energy": 0.113}, "volume_above_measured_percent": -2.1, "magnetic_order": "antiferromagnetic", "vCPU_hours": 13, "longest_run": "Our DFT code, r²SCAN+D3 single point (20 atoms, 224 k-points, spin-polarised): 13 min on 16 vCPUs (Intel Xeon)"}, {"method": "r²SCAN+D4", "program": "our DFT code", "values": {"formation energy": -1.475}, "minus_measured": {"formation energy": 0.105}, "volume_above_measured_percent": -2.0, "magnetic_order": "antiferromagnetic", "vCPU_hours": 3.3, "longest_run": "Our DFT code, r²SCAN+D4 relaxation (20 atoms, 200 k-points, spin-polarised, 6 steps): 2.5 min on 16 vCPUs (AMD EPYC)"}, {"method": "r²SCAN+rVV10", "program": "our DFT code", "values": {"formation energy": -1.477, "cohesive energy": 5.71}, "minus_measured": {"formation energy": 0.103, "cohesive energy": 0.23}, "volume_above_measured_percent": -2.4, "magnetic_order": "antiferromagnetic", "vCPU_hours": 6.2, "longest_run": "Our DFT code, r²SCAN+rVV10 relaxation (20 atoms, 210 k-points, spin-polarised, 7 steps): 3.1 min on 16 vCPUs (Intel Xeon)"}], "functionals with a Hubbard U": [{"method": "PBE+U", "program": "our DFT code", "is_fitted_to_such_measurements": true, "notes": ["The reference energies of O₂, F₂, Cl₂ and each metal with a U, and most values of U, were fitted to measured formation enthalpies, which may have included this crystal's."], "values": {"formation energy": -1.716}, "minus_measured": {"formation energy": -0.136}, "volume_above_measured_percent": 4.6, "magnetic_order": "antiferromagnetic", "vCPU_hours": 2.4, "longest_run": "Our DFT code, PBE+U relaxation (10 atoms, 96 k-points, spin-polarised, 17 steps): 2.4 min on 4 vCPUs (Intel Xeon)"}, {"method": "r²SCAN+U", "program": "our DFT code", "is_fitted_to_such_measurements": true, "notes": ["The reference energies of O₂, F₂, Cl₂ and each metal with a U, and most values of U, were fitted to measured formation enthalpies, which may have included this crystal's."], "values": {"formation energy": -1.61}, "minus_measured": {"formation energy": -0.03}, "volume_above_measured_percent": 0.4, "magnetic_order": "antiferromagnetic", "vCPU_hours": 10, "longest_run": "Our DFT code, r²SCAN+U relaxation (20 atoms, 54 k-points, spin-polarised, 19 steps): 14 min on 16 vCPUs (AMD EPYC)"}], "hybrid functionals": [{"method": "B3LYP", "program": "our DFT code", "values": {"formation energy": -1.577}, "minus_measured": {"formation energy": 0.003}, "volume_above_measured_percent": 3.2, "magnetic_order": "antiferromagnetic", "vCPU_hours": 24, "longest_run": "Our DFT code, B3LYP relaxation (20 atoms, 32 k-points, spin-polarised, 7 steps): 30 min on 16 vCPUs (AMD EPYC)"}, {"method": "HSE06", "program": "our DFT code", "values": {"formation energy": -1.565}, "minus_measured": {"formation energy": 0.015}, "volume_above_measured_percent": 0.7, "magnetic_order": "antiferromagnetic", "vCPU_hours": 30, "longest_run": "Our DFT code, HSE06 relaxation (20 atoms, 32 k-points, spin-polarised, 5 steps): 35 min on 16 vCPUs (AMD EPYC)"}, {"method": "HSE06+D3", "program": "our DFT code", "caution": "Some of these results are doubtful; see the notes after them.", "values": {"formation energy": -1.62}, "minus_measured": {"formation energy": -0.04}, "volume_above_measured_percent": -1.5, "magnetic_order": "antiferromagnetic", "vCPU_hours": 22, "longest_run": "Our DFT code, HSE06+D3 relaxation (20 atoms, 32 k-points, spin-polarised, 6 steps): 22 min on 16 vCPUs (AMD EPYC)"}, {"method": "HSEsol", "program": "our DFT code", "values": {"formation energy": -1.604}, "minus_measured": {"formation energy": -0.024}, "volume_above_measured_percent": -2.9, "magnetic_order": "antiferromagnetic", "vCPU_hours": 28, "longest_run": "Our DFT code, HSEsol relaxation (20 atoms, 32 k-points, spin-polarised, 6 steps): 40 min on 16 vCPUs (AMD EPYC)"}, {"method": "PBE0", "program": "our DFT code", "values": {"formation energy": -1.572}, "minus_measured": {"formation energy": 0.008}, "volume_above_measured_percent": 0.6, "magnetic_order": "antiferromagnetic", "vCPU_hours": 34, "longest_run": "Our DFT code, PBE0 relaxation (20 atoms, 32 k-points, spin-polarised, 6 steps): 53 min on 16 vCPUs (AMD EPYC)"}, {"method": "r²SCAN0", "program": "our DFT code", "values": {"formation energy": -1.73}, "minus_measured": {"formation energy": -0.15}, "volume_above_measured_percent": -1.4, "magnetic_order": "antiferromagnetic", "vCPU_hours": 25, "longest_run": "Our DFT code, r²SCAN0 relaxation (20 atoms, 32 k-points, spin-polarised, 9 steps): 34 min on 16 vCPUs (AMD EPYC)"}, {"method": "r²SCANh", "program": "our DFT code", "values": {"formation energy": -1.559}, "minus_measured": {"formation energy": 0.021}, "volume_above_measured_percent": -1.2, "magnetic_order": "antiferromagnetic", "vCPU_hours": 18, "longest_run": "Our DFT code, r²SCANh relaxation (20 atoms, 32 k-points, spin-polarised, 6 steps): 15 min on 16 vCPUs (AMD EPYC)"}], "the RPA": [{"method": "RPA", "program": "VASP 6.6.1", "structure_from": "r²SCAN+U", "magnetic_order_of_its_ground_state": "antiferromagnetic", "qualified_as": {"formation energy": "from ferromagnetic bcc Fe and O₂ molecules"}, "uncertainty_of_the_calculation": {"formation energy": 0.04, "cohesive energy": 0.13}, "notes": ["In our tests on six magnetic compounds with O, S or F and no f element, VASP's RPA missed the measured formation enthalpies by 0.05 eV per atom on average (r²SCAN by 0.08), and bound NiO 0.12 too weakly.", "The RPA's orbitals, r²SCAN's and not PBEsol's, were chosen here partly because they matched measured energies and volumes slightly better, in tests that may have included this crystal."], "values": {"formation energy": -1.5, "cohesive energy": 5.24}, "minus_measured": {"formation energy": 0.08, "cohesive energy": -0.24}}]}, "without_a_value": [{"methods": ["AM05 in VASP"], "why": "It ran, and gave no value of this that we count. Its report says: Elemental C couldn't be calculated in AM05, so there is no formation energy."}, {"methods": ["optB86b-vdW in VASP"], "why": "It ran, and gave no value of this that we count. Its report says: Elemental Fe couldn't be calculated in optB86b-vdW, so there is no formation energy."}, {"methods": ["r²SCAN in ABINIT"], "why": "It gave no result. The electrons did not reach self-consistency."}, {"methods": ["SCAN in VASP"], "why": "Our set-up doesn't run it."}, {"methods": ["r²SCAN-L in VASP"], "why": "Our set-up doesn't run it."}, {"methods": ["OFR2 in VASP"], "why": "Our set-up doesn't run it."}, {"methods": ["AFQMC on cohesion"], "why": "Our set-up doesn't run it: As it's set up here, AFQMC walks closed shells at one k-point, so it takes only an insulator without moments, and this crystal isn't one."}, {"methods": ["diffusion Monte Carlo on cohesion"], "why": "Our set-up doesn't run it: As it's set up here, diffusion Monte Carlo takes only an insulator without moments, and this crystal isn't one."}], "notes_on_the_results": {"notes_on_several_methods": [{"methods": ["PBE+D3", "revPBE+D3", "r²SCAN+D3", "HSE06+D3"], "note": "D3's coefficients change steeply with this crystal's size, which may have given it a false cell, energy, modulus or magnetic order."}, {"methods": ["BEEF-vdW, with its ensemble's spread", "PBE+U", "r²SCAN+U", "RPA"], "note": "Its relaxed structure has space group C2/c."}]}}